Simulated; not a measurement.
{"formula": "Mo3Si", "space_group": "Pm-3n", "property": "cell", "units": {"volume": "Å³ per atom", "a": "Å"}, "notes": ["The measured volume is a single paper's, mostly at room temperature, and other papers' can differ from it by 1 or 2%.", "A calculated cell leaves out zero-point and thermal expansion, unless its method names them.", "The starting structure is a measured one from the Crystallography Open Database, with 8 atoms in the primitive cell.", "A method without structure_from relaxed the crystal itself. Its time sums all of its runs on this crystal, with any search of magnetic orders. A method with structure_from starts from that ground state, whose runs its time leaves out, and so does one with relaxed_again_from, which then relaxes the crystal by its own method. Runs on elements and free atoms, which many crystals share, are mostly left out too. Machines differ, so like runs' times can differ severalfold. K-points are counted before symmetry."], "measured": [{"quantity": "volume", "value": 14.61, "conditions": "at an unlisted temperature", "source": "Dopovidi Akademii Nauk Ukrains'koi RSR, Seriya A: Fiziko-Tekhnichni ta Matematichni Nauki, page 553, 1970; COD 1539541"}, {"quantity": "a", "value": 4.889, "conditions": "at an unlisted temperature", "source": "Dopovidi Akademii Nauk Ukrains'koi RSR, Seriya A: Fiziko-Tekhnichni ta Matematichni Nauki, page 553, 1970; COD 1539541"}], "calculated": {"the local density approximation": [{"method": "LDA", "program": "our DFT code", "values": {"volume": 14.12, "a": 4.834}, "minus_measured": {"volume": -0.49, "a": -0.055}, "volume_above_measured_percent": -3.4, "vCPU_hours": 0.053, "longest_run": "Our DFT code, LDA single point with band energies (8 atoms, 500 k-points, bands at 85 k-points): 22 s on 4 vCPUs (Intel Xeon)"}], "GGAs": [{"method": "AM05", "program": "VASP 6.6.1", "values": {"volume": 14.29, "a": 4.853}, "minus_measured": {"volume": -0.32, "a": -0.036}, "volume_above_measured_percent": -2.2}, {"method": "BLYP", "program": "our DFT code", "values": {"volume": 15.37, "a": 4.973}, "minus_measured": {"volume": 0.76, "a": 0.084}, "volume_above_measured_percent": 5.2, "vCPU_hours": 0.049, "longest_run": "Our DFT code, BLYP single point (8 atoms, 256 k-points, spin-polarised, light settings): 12 s on 4 vCPUs (Intel Xeon)"}, {"method": "PBE", "program": "our DFT code", "values": {"volume": 14.76, "a": 4.906}, "minus_measured": {"volume": 0.15, "a": 0.017}, "volume_above_measured_percent": 1.1, "vCPU_hours": 0.067, "longest_run": "Our DFT code, PBE single point with band energies (8 atoms, 500 k-points, bands at 85 k-points): 27 s on 4 vCPUs (Intel Xeon)"}, {"method": "PBEsol", "program": "our DFT code", "values": {"volume": 14.36, "a": 4.861}, "minus_measured": {"volume": -0.25, "a": -0.028}, "volume_above_measured_percent": -1.7, "vCPU_hours": 0.071, "longest_run": "Our DFT code, PBEsol single point with band energies (8 atoms, 500 k-points, bands at 85 k-points): 28 s on 4 vCPUs (Intel Xeon)"}, {"method": "revPBE", "program": "our DFT code", "values": {"volume": 14.9, "a": 4.922}, "minus_measured": {"volume": 0.29, "a": 0.033}, "volume_above_measured_percent": 2.0, "vCPU_hours": 0.063, "longest_run": "Our DFT code, revPBE single point with band energies (8 atoms, 500 k-points, bands at 85 k-points): 30 s on 4 vCPUs (Intel Xeon)"}, {"method": "RPBE", "program": "our DFT code", "values": {"volume": 14.96, "a": 4.928}, "minus_measured": {"volume": 0.35, "a": 0.039}, "volume_above_measured_percent": 2.4, "vCPU_hours": 0.071, "longest_run": "Our DFT code, RPBE single point with band energies (8 atoms, 500 k-points, bands at 100 k-points): 31 s on 4 vCPUs (Intel Xeon)"}], "GGAs with dispersion forces": [{"method": "BEEF-vdW", "program": "VASP 6.6.1", "values": {"volume": 14.8, "a": 4.91}, "minus_measured": {"volume": 0.19, "a": 0.021}, "volume_above_measured_percent": 1.3}, {"method": "optB86b-vdW", "program": "VASP 6.6.1", "values": {"volume": 14.6, "a": 4.888}, "minus_measured": {"volume": -0.01, "a": -0.001}, "volume_above_measured_percent": 0.0}, {"method": "optB88-vdW", "program": "VASP 6.6.1", "values": {"volume": 14.83, "a": 4.913}, "minus_measured": {"volume": 0.22, "a": 0.024}, "volume_above_measured_percent": 1.5}, {"method": "PBE+D3", "program": "our DFT code", "values": {"volume": 14.32, "a": 4.857}, "minus_measured": {"volume": -0.29, "a": -0.032}, "volume_above_measured_percent": -1.9, "vCPU_hours": 0.069, "longest_run": "Our DFT code, PBE+D3 single point with band energies (8 atoms, 500 k-points, bands at 85 k-points): 27 s on 4 vCPUs (Intel Xeon)"}, {"method": "rev-vdW-DF2", "program": "VASP 6.6.1", "values": {"volume": 14.62, "a": 4.89}, "minus_measured": {"volume": 0.01, "a": 0.001}, "volume_above_measured_percent": 0.1}, {"method": "revPBE+D3", "program": "our DFT code", "values": {"volume": 14.07, "a": 4.829}, "minus_measured": {"volume": -0.54, "a": -0.06}, "volume_above_measured_percent": -3.7, "vCPU_hours": 0.07, "longest_run": "Our DFT code, revPBE+D3 single point with band energies (8 atoms, 500 k-points, bands at 85 k-points): 28 s on 4 vCPUs (Intel Xeon)"}, {"method": "rVV10", "program": "VASP 6.6.1", "values": {"volume": 15.07, "a": 4.94}, "minus_measured": {"volume": 0.46, "a": 0.051}, "volume_above_measured_percent": 3.2}, {"method": "vdW-DF-cx", "program": "VASP 6.6.1", "values": {"volume": 14.46, "a": 4.873}, "minus_measured": {"volume": -0.15, "a": -0.016}, "volume_above_measured_percent": -1.0}, {"method": "vdW-DF2", "program": "VASP 6.6.1", "values": {"volume": 15.67, "a": 5.005}, "minus_measured": {"volume": 1.06, "a": 0.116}, "volume_above_measured_percent": 7.3}, {"method": "vdW-DF3-opt2", "program": "VASP 6.6.1", "values": {"volume": 14.58, "a": 4.886}, "minus_measured": {"volume": -0.03, "a": -0.003}, "volume_above_measured_percent": -0.2}], "meta-GGAs": [{"method": "LAK", "program": "VASP 6.6.1", "values": {"volume": 15.01, "a": 4.933}, "minus_measured": {"volume": 0.4, "a": 0.044}, "volume_above_measured_percent": 2.7}, {"method": "MS2", "program": "VASP 6.6.1", "values": {"volume": 14.47, "a": 4.874}, "minus_measured": {"volume": -0.14, "a": -0.015}, "volume_above_measured_percent": -0.9}, {"method": "OFR2", "program": "VASP 6.6.1", "values": {"volume": 14.42, "a": 4.868}, "minus_measured": {"volume": -0.19, "a": -0.021}, "volume_above_measured_percent": -1.3}, {"method": "revTPSS", "program": "VASP 6.6.1", "values": {"volume": 14.43, "a": 4.869}, "minus_measured": {"volume": -0.18, "a": -0.02}, "volume_above_measured_percent": -1.2}, {"method": "r²SCAN", "program": "our DFT code", "values": {"volume": 14.57, "a": 4.885}, "minus_measured": {"volume": -0.04, "a": -0.004}, "volume_above_measured_percent": -0.3, "vCPU_hours": 0.049, "longest_run": "Our DFT code, r²SCAN relaxation (8 atoms, 500 k-points, 5 steps): 11 s on 4 vCPUs (Intel Xeon Platinum 8124M)"}, {"method": "r²SCAN", "program": "VASP 6.6.1", "values": {"volume": 14.57, "a": 4.885}, "minus_measured": {"volume": -0.04, "a": -0.004}, "volume_above_measured_percent": -0.3}, {"method": "r²SCAN+D3", "program": "our DFT code", "values": {"volume": 14.38, "a": 4.863}, "minus_measured": {"volume": -0.23, "a": -0.026}, "volume_above_measured_percent": -1.6, "vCPU_hours": 0.053, "longest_run": "Our DFT code, r²SCAN+D3 single point (8 atoms, 7×7×7 k-mesh, spin-polarised, light settings): 13 s on 4 vCPUs (Intel Xeon)"}, {"method": "r²SCAN+D4", "program": "our DFT code", "values": {"volume": 14.47, "a": 4.873}, "minus_measured": {"volume": -0.14, "a": -0.016}, "volume_above_measured_percent": -1.0, "vCPU_hours": 0.054, "longest_run": "Our DFT code, r²SCAN+D4 single point (8 atoms, 7×7×7 k-mesh, spin-polarised, light settings): 13 s on 4 vCPUs (Intel Xeon)"}, {"method": "r²SCAN+rVV10", "program": "our DFT code", "values": {"volume": 14.48, "a": 4.875}, "minus_measured": {"volume": -0.13, "a": -0.014}, "volume_above_measured_percent": -0.9, "vCPU_hours": 0.08, "longest_run": "Our DFT code, r²SCAN+rVV10 single point with band energies (8 atoms, 500 k-points, bands at 85 k-points): 32 s on 4 vCPUs (Intel Xeon)"}, {"method": "SCAN", "program": "VASP 6.6.1", "values": {"volume": 14.49, "a": 4.876}, "minus_measured": {"volume": -0.12, "a": -0.013}, "volume_above_measured_percent": -0.8}], "hybrid functionals": [{"method": "B3LYP", "program": "our DFT code", "values": {"volume": 14.82, "a": 4.913}, "minus_measured": {"volume": 0.21, "a": 0.024}, "volume_above_measured_percent": 1.5, "vCPU_hours": 0.86, "longest_run": "Our DFT code, B3LYP relaxation (8 atoms, 5×5×5 k-mesh, 5 steps): 85 s on 16 vCPUs (Intel Xeon)"}, {"method": "HSE06", "program": "our DFT code", "values": {"volume": 14.31, "a": 4.856}, "minus_measured": {"volume": -0.3, "a": -0.033}, "volume_above_measured_percent": -2.0, "vCPU_hours": 0.85, "longest_run": "Our DFT code, HSE06 relaxation (8 atoms, 5×5×5 k-mesh, 5 steps): 83 s on 16 vCPUs (Intel Xeon)"}, {"method": "HSE06+D3", "program": "our DFT code", "values": {"volume": 13.79, "a": 4.796}, "minus_measured": {"volume": -0.82, "a": -0.093}, "volume_above_measured_percent": -5.6, "vCPU_hours": 1.2, "longest_run": "Our DFT code, HSE06+D3 single point (8 atoms, 5×5×5 k-mesh, spin-polarised): 90 s on 16 vCPUs (Intel Xeon)"}, {"method": "HSEsol", "program": "our DFT code", "values": {"volume": 14.08, "a": 4.829}, "minus_measured": {"volume": -0.53, "a": -0.06}, "volume_above_measured_percent": -3.6, "vCPU_hours": 1.0, "longest_run": "Our DFT code, HSEsol relaxation (8 atoms, 5×5×5 k-mesh, 5 steps): 1.7 min on 16 vCPUs (AMD EPYC)"}, {"method": "PBE0", "program": "our DFT code", "values": {"volume": 14.3, "a": 4.855}, "minus_measured": {"volume": -0.31, "a": -0.034}, "volume_above_measured_percent": -2.1, "vCPU_hours": 1.0, "longest_run": "Our DFT code, PBE0 relaxation (8 atoms, 5×5×5 k-mesh, 5 steps): 84 s on 16 vCPUs (AMD EPYC)"}, {"method": "r²SCAN0", "program": "our DFT code", "values": {"volume": 14.21, "a": 4.844}, "minus_measured": {"volume": -0.4, "a": -0.045}, "volume_above_measured_percent": -2.7, "vCPU_hours": 1.0, "longest_run": "Our DFT code, r²SCAN0 relaxation (8 atoms, 5×5×5 k-mesh, 5 steps): 94 s on 16 vCPUs (AMD EPYC)"}, {"method": "r²SCANh", "program": "our DFT code", "values": {"volume": 14.4, "a": 4.865}, "minus_measured": {"volume": -0.21, "a": -0.024}, "volume_above_measured_percent": -1.4, "vCPU_hours": 0.82, "longest_run": "Our DFT code, r²SCANh relaxation (8 atoms, 5×5×5 k-mesh, 4 steps): 62 s on 16 vCPUs (Intel Xeon)"}]}, "without_a_value": [{"methods": ["PBE+U in our DFT code"], "why": "Our set-up doesn't run it: PBE+U's Hubbard U and elements' energies were fitted to oxides, and don't hold in an alloy."}]}